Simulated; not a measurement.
{"formula": "HgTe", "space_group": "F-43m", "property": "cell", "units": {"volume": "Å³ per atom", "a": "Å"}, "notes": ["The measured volume is a single paper's, mostly at room temperature, and other papers' can differ from it by 1 or 2%.", "A calculated cell leaves out zero-point and thermal expansion, unless its method names them.", "The starting structure is a measured one from the Crystallography Open Database, with 2 atoms in the primitive cell.", "A method without structure_from relaxed the crystal itself. Its time sums all of its runs on this crystal, with any search of magnetic orders. A method with structure_from starts from that ground state, whose runs its time leaves out, and so does one with relaxed_again_from, which then relaxes the crystal by its own method. Runs on elements and free atoms, which many crystals share, are mostly left out too. Machines differ, so like runs' times can differ severalfold. K-points are counted before symmetry."], "measured": [{"quantity": "volume", "value": 33.7, "conditions": "at an unlisted temperature", "source": "Delves and Lewis, Journal of Physics and Chemistry of Solids 24, 549, 1963; COD 1537778"}, {"quantity": "a", "value": 6.46, "conditions": "at an unlisted temperature", "source": "Delves and Lewis, Journal of Physics and Chemistry of Solids 24, 549, 1963; COD 1537778"}], "calculated": {"the local density approximation": [{"method": "LDA", "program": "our DFT code", "values": {"volume": 33.3, "a": 6.434}, "minus_measured": {"volume": -0.4, "a": -0.026}, "volume_above_measured_percent": -1.2, "vCPU_hours": 0.14, "longest_run": "Our DFT code, LDA relaxation (2 atoms, 15×15×15 k-mesh, 4 steps): 48 s on 4 vCPUs (Intel Xeon)"}], "GGAs": [{"method": "AM05", "program": "VASP 6.6.1", "values": {"volume": 34.93, "a": 6.538}, "minus_measured": {"volume": 1.23, "a": 0.078}, "volume_above_measured_percent": 3.7}, {"method": "BLYP", "program": "our DFT code", "values": {"volume": 39.89, "a": 6.834}, "minus_measured": {"volume": 6.19, "a": 0.374}, "volume_above_measured_percent": 18.4, "vCPU_hours": 0.17, "longest_run": "Our DFT code, BLYP relaxation (2 atoms, 11×11×11 k-mesh, 8 steps): 67 s on 4 vCPUs (Intel Xeon)"}, {"method": "PBE", "program": "our DFT code", "values": {"volume": 36.76, "a": 6.65}, "minus_measured": {"volume": 3.06, "a": 0.19}, "volume_above_measured_percent": 9.1, "vCPU_hours": 0.073, "longest_run": "Our DFT code, PBE relaxation (2 atoms, 11×11×11 k-mesh, 5 steps): 26 s on 4 vCPUs (Intel Xeon)"}, {"method": "PBEsol", "program": "our DFT code", "values": {"volume": 34.47, "a": 6.509}, "minus_measured": {"volume": 0.77, "a": 0.049}, "volume_above_measured_percent": 2.3, "vCPU_hours": 0.12, "longest_run": "Our DFT code, PBEsol relaxation (2 atoms, 15×15×15 k-mesh, 3 steps): 38 s on 4 vCPUs (Intel Xeon)"}, {"method": "revPBE", "program": "our DFT code", "values": {"volume": 38.04, "a": 6.727}, "minus_measured": {"volume": 4.34, "a": 0.267}, "volume_above_measured_percent": 12.9, "vCPU_hours": 0.1, "longest_run": "Our DFT code, revPBE relaxation (2 atoms, 14×14×14 k-mesh, 2 steps): 21 s on 4 vCPUs (Intel Xeon)"}, {"method": "RPBE", "program": "our DFT code", "values": {"volume": 38.55, "a": 6.756}, "minus_measured": {"volume": 4.85, "a": 0.296}, "volume_above_measured_percent": 14.4, "vCPU_hours": 0.17, "longest_run": "Our DFT code, RPBE relaxation (2 atoms, 11×11×11 k-mesh, 7 steps): 1.7 min on 4 vCPUs (Intel Xeon)"}, {"method": "PBEsol, at 300 K with vibrations, on the crystal relaxed again in that", "program": "Our DFT code; the learned potential PET-OMAD; the learned potential PET-MAD; the learned potential PET-OMat", "relaxed_again_from": "r²SCAN+rVV10", "calculation": "quasi-harmonic phonons", "notes": ["Learned potentials only chose its wavevectors and screened its stability."], "values": {"volume": 34.65}, "details": {"volume": "and 34.47 without them"}, "minus_measured": {"volume": 0.95}, "vCPU_hours": 2.3, "longest_run": "Our DFT code, PBEsol single point (12 atoms, 100 k-points): 2.2 min on 4 vCPUs (Intel Xeon)"}], "GGAs with dispersion forces": [{"method": "BEEF-vdW", "program": "VASP 6.6.1", "values": {"volume": 38.26, "a": 6.739}, "minus_measured": {"volume": 4.56, "a": 0.279}, "volume_above_measured_percent": 13.5}, {"method": "optB86b-vdW", "program": "VASP 6.6.1", "values": {"volume": 35.59, "a": 6.579}, "minus_measured": {"volume": 1.89, "a": 0.119}, "volume_above_measured_percent": 5.6}, {"method": "optB88-vdW", "program": "VASP 6.6.1", "values": {"volume": 36.44, "a": 6.631}, "minus_measured": {"volume": 2.74, "a": 0.171}, "volume_above_measured_percent": 8.1}, {"method": "PBE+D3", "program": "our DFT code", "values": {"volume": 35.05, "a": 6.545}, "minus_measured": {"volume": 1.35, "a": 0.085}, "volume_above_measured_percent": 4.0, "vCPU_hours": 0.072, "longest_run": "Our DFT code, PBE+D3 relaxation (2 atoms, 11×11×11 k-mesh, 5 steps): 20 s on 4 vCPUs (Intel Xeon)"}, {"method": "rev-vdW-DF2", "program": "VASP 6.6.1", "values": {"volume": 35.81, "a": 6.592}, "minus_measured": {"volume": 2.11, "a": 0.132}, "volume_above_measured_percent": 6.3}, {"method": "revPBE+D3", "program": "our DFT code", "values": {"volume": 34.56, "a": 6.515}, "minus_measured": {"volume": 0.86, "a": 0.055}, "volume_above_measured_percent": 2.6, "vCPU_hours": 0.17, "longest_run": "Our DFT code, revPBE+D3 relaxation (2 atoms, 11×11×11 k-mesh, 5 steps): 43 s on 4 vCPUs (Intel Xeon)"}, {"method": "rVV10", "program": "VASP 6.6.1", "values": {"volume": 37.18, "a": 6.675}, "minus_measured": {"volume": 3.48, "a": 0.215}, "volume_above_measured_percent": 10.3}, {"method": "vdW-DF-cx", "program": "VASP 6.6.1", "values": {"volume": 34.93, "a": 6.538}, "minus_measured": {"volume": 1.23, "a": 0.078}, "volume_above_measured_percent": 3.7}, {"method": "vdW-DF2", "program": "VASP 6.6.1", "values": {"volume": 41.0, "a": 6.897}, "minus_measured": {"volume": 7.3, "a": 0.437}, "volume_above_measured_percent": 21.7}, {"method": "vdW-DF3-opt2", "program": "VASP 6.6.1", "values": {"volume": 35.57, "a": 6.577}, "minus_measured": {"volume": 1.87, "a": 0.117}, "volume_above_measured_percent": 5.5}], "meta-GGAs": [{"method": "LAK", "program": "VASP 6.6.1", "values": {"volume": 37.89, "a": 6.718}, "minus_measured": {"volume": 4.19, "a": 0.258}, "volume_above_measured_percent": 12.5}, {"method": "MS2", "program": "VASP 6.6.1", "values": {"volume": 34.29, "a": 6.498}, "minus_measured": {"volume": 0.59, "a": 0.038}, "volume_above_measured_percent": 1.8}, {"method": "OFR2", "program": "VASP 6.6.1", "values": {"volume": 34.58, "a": 6.516}, "minus_measured": {"volume": 0.88, "a": 0.056}, "volume_above_measured_percent": 2.6}, {"method": "revTPSS", "program": "VASP 6.6.1", "values": {"volume": 35.4, "a": 6.567}, "minus_measured": {"volume": 1.7, "a": 0.107}, "volume_above_measured_percent": 5.0}, {"method": "r²SCAN", "program": "our DFT code", "values": {"volume": 35.49, "a": 6.573}, "minus_measured": {"volume": 1.79, "a": 0.113}, "volume_above_measured_percent": 5.3, "vCPU_hours": 0.16, "longest_run": "Our DFT code, r²SCAN relaxation (2 atoms, 14×14×14 k-mesh, 2 steps): 30 s on 4 vCPUs (Intel Xeon)"}, {"method": "r²SCAN", "program": "VASP 6.6.1", "values": {"volume": 35.42, "a": 6.568}, "minus_measured": {"volume": 1.72, "a": 0.108}, "volume_above_measured_percent": 5.1}, {"method": "r²SCAN+D3", "program": "our DFT code", "values": {"volume": 34.83, "a": 6.532}, "minus_measured": {"volume": 1.13, "a": 0.072}, "volume_above_measured_percent": 3.4, "vCPU_hours": 0.26, "longest_run": "Our DFT code, r²SCAN+D3 relaxation (2 atoms, 11×11×11 k-mesh, 5 steps): 95 s on 4 vCPUs (Intel Xeon)"}, {"method": "r²SCAN+D4", "program": "our DFT code", "values": {"volume": 35.02, "a": 6.543}, "minus_measured": {"volume": 1.32, "a": 0.083}, "volume_above_measured_percent": 3.9, "vCPU_hours": 0.23, "longest_run": "Our DFT code, r²SCAN+D4 relaxation (2 atoms, 15×15×15 k-mesh, 3 steps): 71 s on 4 vCPUs (Intel Xeon)"}, {"method": "r²SCAN+rVV10", "program": "our DFT code", "values": {"volume": 34.74, "a": 6.526}, "minus_measured": {"volume": 1.04, "a": 0.066}, "volume_above_measured_percent": 3.1, "vCPU_hours": 0.24, "longest_run": "Our DFT code, r²SCAN+rVV10 relaxation (2 atoms, 11×11×11 k-mesh, 7 steps): 98 s on 4 vCPUs (Intel Xeon)"}, {"method": "r²SCAN-L", "program": "VASP 6.6.1", "values": {"volume": 36.33, "a": 6.624}, "minus_measured": {"volume": 2.63, "a": 0.164}, "volume_above_measured_percent": 7.8}, {"method": "SCAN", "program": "VASP 6.6.1", "values": {"volume": 34.16, "a": 6.489}, "minus_measured": {"volume": 0.46, "a": 0.029}, "volume_above_measured_percent": 1.4}], "hybrid functionals": [{"method": "B3LYP", "program": "our DFT code", "values": {"volume": 37.74, "a": 6.709}, "minus_measured": {"volume": 4.04, "a": 0.249}, "volume_above_measured_percent": 12.0, "vCPU_hours": 0.73, "longest_run": "Our DFT code, B3LYP relaxation (2 atoms, 9×9×9 k-mesh, 5 steps): 2.2 min on 16 vCPUs (Intel Xeon)"}, {"method": "HSE06", "program": "our DFT code", "values": {"volume": 35.35, "a": 6.564}, "minus_measured": {"volume": 1.65, "a": 0.104}, "volume_above_measured_percent": 4.9, "vCPU_hours": 0.51, "longest_run": "Our DFT code, HSE06 relaxation (2 atoms, 9×9×9 k-mesh, 4 steps): 77 s on 16 vCPUs (Intel Xeon)"}, {"method": "HSE06+D3", "program": "our DFT code", "values": {"volume": 33.52, "a": 6.448}, "minus_measured": {"volume": -0.18, "a": -0.012}, "volume_above_measured_percent": -0.5, "vCPU_hours": 0.61, "longest_run": "Our DFT code, r²SCAN+rVV10 relaxation (2 atoms, 11×11×11 k-mesh, 7 steps): 98 s on 4 vCPUs (Intel Xeon)"}, {"method": "HSEsol", "program": "our DFT code", "values": {"volume": 33.96, "a": 6.477}, "minus_measured": {"volume": 0.26, "a": 0.017}, "volume_above_measured_percent": 0.8, "vCPU_hours": 0.63, "longest_run": "Our DFT code, HSEsol relaxation (2 atoms, 9×9×9 k-mesh, 5 steps): 1.9 min on 16 vCPUs (Intel Xeon)"}, {"method": "PBE0", "program": "our DFT code", "values": {"volume": 35.25, "a": 6.557}, "minus_measured": {"volume": 1.55, "a": 0.097}, "volume_above_measured_percent": 4.6, "vCPU_hours": 0.66, "longest_run": "Our DFT code, PBE0 relaxation (2 atoms, 9×9×9 k-mesh, 4 steps): 95 s on 16 vCPUs (Intel Xeon)"}, {"method": "r²SCAN0", "program": "our DFT code", "values": {"volume": 34.63, "a": 6.519}, "minus_measured": {"volume": 0.93, "a": 0.059}, "volume_above_measured_percent": 2.8, "vCPU_hours": 2.1, "longest_run": "Our DFT code, r²SCAN0 relaxation (2 atoms, 9×9×9 k-mesh, 6 steps): 6.7 min on 16 vCPUs (Intel Xeon)"}, {"method": "r²SCANh", "program": "our DFT code", "values": {"volume": 35.14, "a": 6.551}, "minus_measured": {"volume": 1.44, "a": 0.091}, "volume_above_measured_percent": 4.3, "vCPU_hours": 0.63, "longest_run": "Our DFT code, r²SCANh relaxation (2 atoms, 9×9×9 k-mesh, 4 steps): 1.9 min on 16 vCPUs (Intel Xeon)"}]}, "without_a_value": [{"methods": ["AFQMC on the volume"], "why": "Our set-up doesn't run it: As it's set up here, AFQMC walks closed shells at one k-point, so it takes only an insulator without moments, and this crystal isn't one."}]}